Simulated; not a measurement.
{"formula": "ScPt", "space_group": "Pm-3m", "property": "cell", "units": {"volume": "Å³ per atom", "a": "Å"}, "notes": ["The measured volume is a single paper's, mostly at room temperature, and other papers' can differ from it by 1 or 2%.", "A calculated cell leaves out zero-point and thermal expansion, unless its method names them.", "The starting structure is a measured one from the Crystallography Open Database, with 2 atoms in the primitive cell.", "A method without structure_from relaxed the crystal itself. Its time sums all of its runs on this crystal, with any search of magnetic orders. A method with structure_from starts from that ground state, whose runs its time leaves out, and so does one with relaxed_again_from, which then relaxes the crystal by its own method. Runs on elements and free atoms, which many crystals share, are mostly left out too. Machines differ, so like runs' times can differ severalfold. K-points are counted before symmetry."], "measured": [{"quantity": "volume", "value": 17.45, "conditions": "at an unlisted temperature", "source": "Physical Review, Section A 137, 119, 1965; COD 1523662"}, {"quantity": "a", "value": 3.268, "conditions": "at an unlisted temperature", "source": "Physical Review, Section A 137, 119, 1965; COD 1523662"}], "calculated": {"learned potentials": [{"method": "MACE-MPA-0 (a learned potential that was trained on PBE), at its own relaxed structure and not DFT's", "program": "UPET 0.3.1; MACE 0.3.16; ASE 3.30", "calculation": "a look by learned potentials", "values": {"volume": 17.89}, "minus_measured": {"volume": 0.44}, "vCPU_hours": 0.67, "longest_run": "The learned potentials MACE-MPA-0, PET-MAD, PET-OMat and PET-OMATPES, relaxation in each (36 atoms): 99 s on 4 vCPUs (AMD EPYC)", "time_is_shared_with": ["PET-MAD", "PET-OMATPES", "PET-OMat"]}, {"method": "PET-MAD (a learned potential that was trained on r²SCAN), at its own relaxed structure and not DFT's", "program": "UPET 0.3.1; MACE 0.3.16; ASE 3.30", "calculation": "a look by learned potentials", "values": {"volume": 17.65}, "minus_measured": {"volume": 0.2}, "vCPU_hours": 0.67, "longest_run": "The learned potentials MACE-MPA-0, PET-MAD, PET-OMat and PET-OMATPES, relaxation in each (36 atoms): 99 s on 4 vCPUs (AMD EPYC)", "time_is_shared_with": ["PET-OMATPES", "PET-OMat", "MACE-MPA-0"]}, {"method": "PET-OMat (a learned potential that was trained on PBE), at its own relaxed structure and not DFT's", "program": "UPET 0.3.1; MACE 0.3.16; ASE 3.30", "calculation": "a look by learned potentials", "values": {"volume": 18.08}, "minus_measured": {"volume": 0.63}, "vCPU_hours": 0.67, "longest_run": "The learned potentials MACE-MPA-0, PET-MAD, PET-OMat and PET-OMATPES, relaxation in each (36 atoms): 99 s on 4 vCPUs (AMD EPYC)", "time_is_shared_with": ["PET-MAD", "PET-OMATPES", "MACE-MPA-0"]}, {"method": "PET-OMATPES (a learned potential that was trained on r²SCAN), at its own relaxed structure and not DFT's", "program": "UPET 0.3.1; MACE 0.3.16; ASE 3.30", "calculation": "a look by learned potentials", "values": {"volume": 17.8}, "minus_measured": {"volume": 0.35}, "vCPU_hours": 0.67, "longest_run": "The learned potentials MACE-MPA-0, PET-MAD, PET-OMat and PET-OMATPES, relaxation in each (36 atoms): 99 s on 4 vCPUs (AMD EPYC)", "time_is_shared_with": ["PET-MAD", "PET-OMat", "MACE-MPA-0"]}], "the local density approximation": [{"method": "LDA", "program": "our DFT code", "values": {"volume": 16.83, "a": 3.229}, "minus_measured": {"volume": -0.62, "a": -0.039}, "volume_above_measured_percent": -3.5, "vCPU_hours": 0.039, "longest_run": "Our DFT code, LDA relaxation (2 atoms, 6,912 k-points, 4 steps): 8 s on 4 vCPUs (Intel Xeon)"}], "GGAs": [{"method": "AM05", "program": "VASP 6.6.1", "values": {"volume": 17.28, "a": 3.257}, "minus_measured": {"volume": -0.17, "a": -0.011}, "volume_above_measured_percent": -1.0}, {"method": "BLYP", "program": "our DFT code", "values": {"volume": 18.78, "a": 3.349}, "minus_measured": {"volume": 1.33, "a": 0.081}, "volume_above_measured_percent": 7.6, "vCPU_hours": 0.042, "longest_run": "Our DFT code, BLYP relaxation (2 atoms, 5,488 k-points, 4 steps): 8 s on 4 vCPUs (Intel Xeon)"}, {"method": "PBE", "program": "VASP 6.6.1", "values": {"volume": 18.02, "a": 3.303}, "minus_measured": {"volume": 0.57, "a": 0.035}, "volume_above_measured_percent": 3.3}, {"method": "PBE", "program": "our DFT code", "values": {"volume": 18.03, "a": 3.304}, "minus_measured": {"volume": 0.58, "a": 0.036}, "volume_above_measured_percent": 3.3, "vCPU_hours": 0.04, "longest_run": "Our DFT code, PBE relaxation (2 atoms, 5,488 k-points, 4 steps): 8 s on 4 vCPUs (Intel Xeon)"}, {"method": "PBEsol", "program": "our DFT code", "values": {"volume": 17.32, "a": 3.26}, "minus_measured": {"volume": -0.13, "a": -0.008}, "volume_above_measured_percent": -0.8, "vCPU_hours": 0.043, "longest_run": "Our DFT code, PBEsol relaxation (2 atoms, 6,912 k-points, 4 steps): 9 s on 4 vCPUs (Intel Xeon)"}, {"method": "PBEsol", "program": "VASP 6.6.1", "values": {"volume": 17.31, "a": 3.259}, "minus_measured": {"volume": -0.14, "a": -0.009}, "volume_above_measured_percent": -0.8}, {"method": "revPBE", "program": "our DFT code", "values": {"volume": 18.35, "a": 3.323}, "minus_measured": {"volume": 0.9, "a": 0.055}, "volume_above_measured_percent": 5.2, "vCPU_hours": 0.041, "longest_run": "Our DFT code, revPBE relaxation (2 atoms, 5,488 k-points, 4 steps): 8 s on 4 vCPUs (Intel Xeon)"}, {"method": "RPBE", "program": "our DFT code", "values": {"volume": 18.47, "a": 3.331}, "minus_measured": {"volume": 1.02, "a": 0.063}, "volume_above_measured_percent": 5.9, "vCPU_hours": 0.04, "longest_run": "Our DFT code, RPBE relaxation (2 atoms, 5,488 k-points, 4 steps): 8 s on 4 vCPUs (Intel Xeon)"}], "GGAs with dispersion forces": [{"method": "BEEF-vdW", "program": "VASP 6.6.1", "values": {"volume": 18.21, "a": 3.315}, "minus_measured": {"volume": 0.76, "a": 0.047}, "volume_above_measured_percent": 4.4}, {"method": "optB86b-vdW", "program": "VASP 6.6.1", "values": {"volume": 17.59, "a": 3.277}, "minus_measured": {"volume": 0.14, "a": 0.009}, "volume_above_measured_percent": 0.8}, {"method": "optB88-vdW", "program": "VASP 6.6.1", "values": {"volume": 17.86, "a": 3.294}, "minus_measured": {"volume": 0.41, "a": 0.026}, "volume_above_measured_percent": 2.4}, {"method": "PBE+D3", "program": "our DFT code", "values": {"volume": 17.32, "a": 3.26}, "minus_measured": {"volume": -0.13, "a": -0.008}, "volume_above_measured_percent": -0.7, "vCPU_hours": 0.042, "longest_run": "Our DFT code, PBE+D3 relaxation (2 atoms, 6,912 k-points, 4 steps): 9 s on 4 vCPUs (Intel Xeon)"}, {"method": "rev-vdW-DF2", "program": "VASP 6.6.1", "values": {"volume": 17.63, "a": 3.279}, "minus_measured": {"volume": 0.18, "a": 0.011}, "volume_above_measured_percent": 1.0}, {"method": "revPBE+D3", "program": "our DFT code", "values": {"volume": 17.01, "a": 3.241}, "minus_measured": {"volume": -0.44, "a": -0.027}, "volume_above_measured_percent": -2.5, "vCPU_hours": 0.041, "longest_run": "Our DFT code, revPBE+D3 relaxation (2 atoms, 2,916 k-points, 6 steps): 8 s on 4 vCPUs (Intel Xeon)"}, {"method": "rVV10", "program": "VASP 6.6.1", "values": {"volume": 18.35, "a": 3.323}, "minus_measured": {"volume": 0.9, "a": 0.055}, "volume_above_measured_percent": 5.1}, {"method": "vdW-DF-cx", "program": "VASP 6.6.1", "values": {"volume": 17.38, "a": 3.263}, "minus_measured": {"volume": -0.07, "a": -0.005}, "volume_above_measured_percent": -0.4}, {"method": "vdW-DF2", "program": "VASP 6.6.1", "values": {"volume": 19.28, "a": 3.379}, "minus_measured": {"volume": 1.83, "a": 0.111}, "volume_above_measured_percent": 10.5}, {"method": "vdW-DF3-opt2", "program": "VASP 6.6.1", "values": {"volume": 17.57, "a": 3.275}, "minus_measured": {"volume": 0.12, "a": 0.007}, "volume_above_measured_percent": 0.7}], "meta-GGAs": [{"method": "LAK", "program": "VASP 6.6.1", "values": {"volume": 18.26, "a": 3.318}, "minus_measured": {"volume": 0.81, "a": 0.05}, "volume_above_measured_percent": 4.7}, {"method": "MS2", "program": "VASP 6.6.1", "values": {"volume": 17.53, "a": 3.273}, "minus_measured": {"volume": 0.08, "a": 0.005}, "volume_above_measured_percent": 0.5}, {"method": "revTPSS", "program": "VASP 6.6.1", "values": {"volume": 17.46, "a": 3.268}, "minus_measured": {"volume": 0.01, "a": 0.0}, "volume_above_measured_percent": 0.0}, {"method": "r²SCAN", "program": "our DFT code", "values": {"volume": 17.72, "a": 3.285}, "minus_measured": {"volume": 0.27, "a": 0.017}, "volume_above_measured_percent": 1.5, "vCPU_hours": 0.057, "longest_run": "Our DFT code, r²SCAN relaxation (2 atoms, 5,488 k-points, 4 steps): 10 s on 4 vCPUs (Intel Xeon)"}, {"method": "r²SCAN", "program": "VASP 6.6.1", "values": {"volume": 17.7, "a": 3.284}, "minus_measured": {"volume": 0.25, "a": 0.016}, "volume_above_measured_percent": 1.4}, {"method": "r²SCAN", "program": "ABINIT 10.8.3", "values": {"volume": 17.74, "a": 3.286}, "minus_measured": {"volume": 0.29, "a": 0.018}, "volume_above_measured_percent": 1.6}, {"method": "r²SCAN+D3", "program": "our DFT code", "values": {"volume": 17.41, "a": 3.266}, "minus_measured": {"volume": -0.04, "a": -0.002}, "volume_above_measured_percent": -0.2, "vCPU_hours": 0.049, "longest_run": "Our DFT code, r²SCAN+D3 relaxation (2 atoms, 6,912 k-points, 4 steps): 10 s on 4 vCPUs (Intel Xeon)"}, {"method": "r²SCAN+D4", "program": "our DFT code", "values": {"volume": 17.56, "a": 3.275}, "minus_measured": {"volume": 0.11, "a": 0.007}, "volume_above_measured_percent": 0.6, "vCPU_hours": 0.048, "longest_run": "Our DFT code, r²SCAN+D4 relaxation (2 atoms, 5,488 k-points, 3 steps): 10 s on 4 vCPUs (Intel Xeon)"}, {"method": "r²SCAN+rVV10", "program": "our DFT code", "values": {"volume": 17.52, "a": 3.272}, "minus_measured": {"volume": 0.07, "a": 0.004}, "volume_above_measured_percent": 0.4, "vCPU_hours": 0.058, "longest_run": "Our DFT code, r²SCAN+rVV10 relaxation (2 atoms, 6,912 k-points, 5 steps): 12 s on 4 vCPUs (Intel Xeon)"}, {"method": "SCAN", "program": "VASP 6.6.1", "values": {"volume": 17.35, "a": 3.262}, "minus_measured": {"volume": -0.1, "a": -0.006}, "volume_above_measured_percent": -0.6}], "hybrid functionals": [{"method": "B3LYP", "program": "our DFT code", "values": {"volume": 18.36, "a": 3.324}, "minus_measured": {"volume": 0.91, "a": 0.056}, "volume_above_measured_percent": 5.2, "vCPU_hours": 3.1, "longest_run": "Our DFT code, B3LYP single point (2 atoms, 1,372 k-points, spin-polarised): 5.1 min on 16 vCPUs (Intel Xeon)"}, {"method": "HSE06", "program": "our DFT code", "values": {"volume": 17.75, "a": 3.287}, "minus_measured": {"volume": 0.3, "a": 0.019}, "volume_above_measured_percent": 1.7, "vCPU_hours": 0.98, "longest_run": "Our DFT code, HSE06 single point (2 atoms, 1,372 k-points, spin-polarised): 71 s on 16 vCPUs (Intel Xeon)"}, {"method": "HSE06", "program": "VASP 6.6.1", "values": {"volume": 17.65, "a": 3.28}, "minus_measured": {"volume": 0.2, "a": 0.012}, "volume_above_measured_percent": 1.1}, {"method": "HSE06+D3", "program": "our DFT code", "values": {"volume": 16.87, "a": 3.231}, "minus_measured": {"volume": -0.58, "a": -0.037}, "volume_above_measured_percent": -3.3, "vCPU_hours": 1.4, "longest_run": "Our DFT code, HSE06+D3 relaxation (2 atoms, 1,372 k-points, 5 steps): 3.0 min on 16 vCPUs (Intel Xeon)"}, {"method": "HSEsol", "program": "our DFT code", "values": {"volume": 17.31, "a": 3.259}, "minus_measured": {"volume": -0.14, "a": -0.009}, "volume_above_measured_percent": -0.8, "vCPU_hours": 1.8, "longest_run": "Our DFT code, HSEsol relaxation (2 atoms, 1,372 k-points, 5 steps): 4.2 min on 16 vCPUs (Intel Xeon)"}, {"method": "PBE0", "program": "our DFT code", "values": {"volume": 17.75, "a": 3.287}, "minus_measured": {"volume": 0.3, "a": 0.019}, "volume_above_measured_percent": 1.7, "vCPU_hours": 1.3, "longest_run": "Our DFT code, PBE0 single point (2 atoms, 1,372 k-points, spin-polarised): 88 s on 16 vCPUs (AMD EPYC)"}, {"method": "r²SCAN0", "program": "our DFT code", "values": {"volume": 17.59, "a": 3.277}, "minus_measured": {"volume": 0.14, "a": 0.009}, "volume_above_measured_percent": 0.8, "vCPU_hours": 1.8, "longest_run": "Our DFT code, r²SCAN0 single point (2 atoms, 1,372 k-points, spin-polarised): 2.1 min on 16 vCPUs (Intel Xeon)"}, {"method": "r²SCANh", "program": "our DFT code", "values": {"volume": 17.66, "a": 3.281}, "minus_measured": {"volume": 0.21, "a": 0.013}, "volume_above_measured_percent": 1.2, "vCPU_hours": 0.98, "longest_run": "Our DFT code, r²SCANh single point (2 atoms, 1,372 k-points, spin-polarised): 79 s on 16 vCPUs (Intel Xeon)"}]}, "without_a_value": [{"methods": ["r²SCAN-L in VASP"], "why": "Our set-up doesn't run it."}, {"methods": ["OFR2 in VASP"], "why": "Our set-up doesn't run it."}]}